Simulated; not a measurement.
{"formula": "NaBr", "space_group": "Fm-3m", "property": "optical phonons", "units": {"highest phonon at Γ without LO–TO splitting": "cm⁻¹"}, "notes": ["A measured frequency includes anharmonicity, which a harmonic one leaves out, and a mode that the measurement doesn't see can lie higher.", "The starting structure is a measured one from the Crystallography Open Database, with 2 atoms in the primitive cell.", "A method without structure_from relaxed the crystal itself. Its time sums all of its runs on this crystal, with any search of magnetic orders. A method with structure_from starts from that ground state, whose runs its time leaves out, and so does one with relaxed_again_from, which then relaxes the crystal by its own method. Runs on elements and free atoms, which many crystals share, are mostly left out too. Machines differ, so like runs' times can differ severalfold. K-points are counted before symmetry."], "measured": [{"quantity": "highest zone-centre phonon that isn't an LO mode", "value": 135, "conditions": "by far-infrared transmission, on a film", "source": "Fuller, thesis, 1965"}], "calculated": {"learned potentials": [{"method": "PET-MAD, harmonic, on a structure that the potential relaxed and DFT didn't", "program": "the learned potential PET-MAD", "relaxed_again_from": "r²SCAN+rVV10", "calculation": "harmonic phonons in a learned potential", "values": {"highest phonon at Γ without LO–TO splitting": 139}, "minus_measured": {"highest phonon at Γ without LO–TO splitting": 4}, "vCPU_hours": 0.021, "longest_run": "phonopy, phonon spectrum and thermal properties from given force constants (2 atoms): 1 s on 4 vCPUs (AMD EPYC)"}, {"method": "PET-OMAD, harmonic, on a structure that the potential relaxed and DFT didn't", "program": "the learned potential PET-OMAD", "relaxed_again_from": "r²SCAN+rVV10", "calculation": "harmonic phonons in a learned potential", "values": {"highest phonon at Γ without LO–TO splitting": 136}, "minus_measured": {"highest phonon at Γ without LO–TO splitting": 1}, "vCPU_hours": 0.024, "longest_run": "phonopy, phonon spectrum and thermal properties from given force constants (2 atoms): 2 s on 4 vCPUs (AMD EPYC)"}, {"method": "PET-OMat, harmonic, on a structure that the potential relaxed and DFT didn't", "program": "the learned potential PET-OMat", "relaxed_again_from": "r²SCAN+rVV10", "calculation": "harmonic phonons in a learned potential", "values": {"highest phonon at Γ without LO–TO splitting": 121}, "minus_measured": {"highest phonon at Γ without LO–TO splitting": -14}, "vCPU_hours": 0.02, "longest_run": "phonopy, phonon dispersion from given force constants (2 atoms): 2 s on 4 vCPUs (AMD EPYC)"}], "the local density approximation": [{"method": "LDA", "program": "our DFT code", "structure_from": "LDA", "calculation": "lattice dynamics at Γ", "values": {"highest phonon at Γ without LO–TO splitting": 153}, "minus_measured": {"highest phonon at Γ without LO–TO splitting": 18}, "vCPU_hours": 0.0022, "longest_run": "Our DFT code, LDA DFPT Γ-point phonons with their ground state (2 atoms, 6×6×6 k-mesh): 2 s on 4 vCPUs (Intel Xeon)"}], "GGAs": [{"method": "AM05", "program": "VASP 6.6.1", "structure_from": "AM05", "calculation": "lattice dynamics at Γ", "values": {"highest phonon at Γ without LO–TO splitting": 122}, "minus_measured": {"highest phonon at Γ without LO–TO splitting": -13}}, {"method": "BLYP", "program": "our DFT code", "structure_from": "BLYP", "calculation": "lattice dynamics at Γ", "values": {"highest phonon at Γ without LO–TO splitting": 106}, "minus_measured": {"highest phonon at Γ without LO–TO splitting": -29}, "vCPU_hours": 0.0044, "longest_run": "Our DFT code, BLYP DFPT Γ-point phonons with their ground state (2 atoms, 6×6×6 k-mesh): 4 s on 4 vCPUs (Intel Xeon)"}, {"method": "PBE", "program": "our DFT code", "structure_from": "PBE", "calculation": "lattice dynamics at Γ", "values": {"highest phonon at Γ without LO–TO splitting": 122}, "minus_measured": {"highest phonon at Γ without LO–TO splitting": -13}, "vCPU_hours": 0.0022, "longest_run": "Our DFT code, PBE DFPT Γ-point phonons with their ground state (2 atoms, 6×6×6 k-mesh): 2 s on 4 vCPUs (Intel Xeon)"}, {"method": "PBEsol", "program": "our DFT code", "structure_from": "PBEsol", "calculation": "lattice dynamics at Γ", "values": {"highest phonon at Γ without LO–TO splitting": 136}, "minus_measured": {"highest phonon at Γ without LO–TO splitting": 1}, "vCPU_hours": 0.0033, "longest_run": "Our DFT code, PBEsol DFPT Γ-point phonons with their ground state (2 atoms, 6×6×6 k-mesh): 3 s on 4 vCPUs (Intel Xeon)"}, {"method": "revPBE", "program": "our DFT code", "structure_from": "revPBE", "calculation": "lattice dynamics at Γ", "values": {"highest phonon at Γ without LO–TO splitting": 105}, "minus_measured": {"highest phonon at Γ without LO–TO splitting": -30}, "vCPU_hours": 0.0022, "longest_run": "Our DFT code, revPBE DFPT Γ-point phonons with their ground state (2 atoms, 6×6×6 k-mesh): 2 s on 4 vCPUs (Intel Xeon)"}, {"method": "RPBE", "program": "our DFT code", "structure_from": "RPBE", "calculation": "lattice dynamics at Γ", "values": {"highest phonon at Γ without LO–TO splitting": 104}, "minus_measured": {"highest phonon at Γ without LO–TO splitting": -31}, "vCPU_hours": 0.0033, "longest_run": "Our DFT code, RPBE DFPT Γ-point phonons with their ground state (2 atoms, 6×6×6 k-mesh): 3 s on 4 vCPUs (Intel Xeon)"}], "GGAs with dispersion forces": [{"method": "BEEF-vdW", "program": "VASP 6.6.1", "structure_from": "BEEF-vdW", "calculation": "lattice dynamics at Γ", "values": {"highest phonon at Γ without LO–TO splitting": 128}, "minus_measured": {"highest phonon at Γ without LO–TO splitting": -7}}, {"method": "optB86b-vdW", "program": "VASP 6.6.1", "structure_from": "optB86b-vdW", "calculation": "lattice dynamics at Γ", "values": {"highest phonon at Γ without LO–TO splitting": 142}, "minus_measured": {"highest phonon at Γ without LO–TO splitting": 7}}, {"method": "optB88-vdW", "program": "VASP 6.6.1", "structure_from": "optB88-vdW", "calculation": "lattice dynamics at Γ", "values": {"highest phonon at Γ without LO–TO splitting": 141}, "minus_measured": {"highest phonon at Γ without LO–TO splitting": 6}}, {"method": "PBE+D3", "program": "our DFT code", "structure_from": "PBE+D3", "calculation": "lattice dynamics at Γ", "values": {"highest phonon at Γ without LO–TO splitting": 146}, "minus_measured": {"highest phonon at Γ without LO–TO splitting": 11}, "vCPU_hours": 0.0022, "longest_run": "Our DFT code, PBE+D3 DFPT Γ-point phonons with their ground state (2 atoms, 6×6×6 k-mesh): 2 s on 4 vCPUs (Intel Xeon)"}, {"method": "rev-vdW-DF2", "program": "VASP 6.6.1", "structure_from": "rev-vdW-DF2", "calculation": "lattice dynamics at Γ", "values": {"highest phonon at Γ without LO–TO splitting": 139}, "minus_measured": {"highest phonon at Γ without LO–TO splitting": 4}}, {"method": "revPBE+D3", "program": "our DFT code", "structure_from": "revPBE+D3", "calculation": "lattice dynamics at Γ", "values": {"highest phonon at Γ without LO–TO splitting": 151}, "minus_measured": {"highest phonon at Γ without LO–TO splitting": 16}, "vCPU_hours": 0.0022, "longest_run": "Our DFT code, revPBE+D3 DFPT Γ-point phonons with their ground state (2 atoms, 6×6×6 k-mesh): 2 s on 4 vCPUs (Intel Xeon)"}, {"method": "rVV10", "program": "VASP 6.6.1", "structure_from": "rVV10", "calculation": "lattice dynamics at Γ", "values": {"highest phonon at Γ without LO–TO splitting": 141}, "minus_measured": {"highest phonon at Γ without LO–TO splitting": 6}}, {"method": "vdW-DF-cx", "program": "VASP 6.6.1", "structure_from": "vdW-DF-cx", "calculation": "lattice dynamics at Γ", "values": {"highest phonon at Γ without LO–TO splitting": 140}, "minus_measured": {"highest phonon at Γ without LO–TO splitting": 5}}, {"method": "vdW-DF2", "program": "VASP 6.6.1", "structure_from": "vdW-DF2", "calculation": "lattice dynamics at Γ", "values": {"highest phonon at Γ without LO–TO splitting": 127}, "minus_measured": {"highest phonon at Γ without LO–TO splitting": -8}}, {"method": "vdW-DF3-opt2", "program": "VASP 6.6.1", "structure_from": "vdW-DF3-opt2", "calculation": "lattice dynamics at Γ", "values": {"highest phonon at Γ without LO–TO splitting": 143}, "minus_measured": {"highest phonon at Γ without LO–TO splitting": 8}}], "meta-GGAs": [{"method": "LAK", "program": "VASP 6.6.1", "structure_from": "LAK", "calculation": "lattice dynamics at Γ", "values": {"highest phonon at Γ without LO–TO splitting": 144}, "minus_measured": {"highest phonon at Γ without LO–TO splitting": 9}}, {"method": "MS2", "program": "VASP 6.6.1", "structure_from": "MS2", "calculation": "lattice dynamics at Γ", "values": {"highest phonon at Γ without LO–TO splitting": 140}, "minus_measured": {"highest phonon at Γ without LO–TO splitting": 5}}, {"method": "OFR2", "program": "VASP 6.6.1", "structure_from": "OFR2", "calculation": "lattice dynamics at Γ", "values": {"highest phonon at Γ without LO–TO splitting": 147}, "minus_measured": {"highest phonon at Γ without LO–TO splitting": 12}}, {"method": "revTPSS", "program": "VASP 6.6.1", "structure_from": "revTPSS", "calculation": "lattice dynamics at Γ", "values": {"highest phonon at Γ without LO–TO splitting": 133}, "minus_measured": {"highest phonon at Γ without LO–TO splitting": -2}}, {"method": "r²SCAN", "program": "our DFT code", "structure_from": "r²SCAN", "calculation": "lattice dynamics at Γ", "values": {"highest phonon at Γ without LO–TO splitting": 139}, "minus_measured": {"highest phonon at Γ without LO–TO splitting": 4}, "vCPU_hours": 0.0033, "longest_run": "Our DFT code, r²SCAN DFPT Γ-point phonons with their ground state (2 atoms, 6×6×6 k-mesh): 3 s on 4 vCPUs (Intel Xeon)"}, {"method": "r²SCAN+D3", "program": "our DFT code", "structure_from": "r²SCAN+D3", "calculation": "lattice dynamics at Γ", "values": {"highest phonon at Γ without LO–TO splitting": 150}, "minus_measured": {"highest phonon at Γ without LO–TO splitting": 15}, "vCPU_hours": 0.0056, "longest_run": "Our DFT code, r²SCAN+D3 DFPT Γ-point phonons with their ground state (2 atoms, 6×6×6 k-mesh): 5 s on 4 vCPUs (Intel Xeon)"}, {"method": "r²SCAN+D4", "program": "our DFT code", "structure_from": "r²SCAN+D4", "calculation": "lattice dynamics at Γ", "values": {"highest phonon at Γ without LO–TO splitting": 143}, "minus_measured": {"highest phonon at Γ without LO–TO splitting": 8}, "vCPU_hours": 0.0078, "longest_run": "Our DFT code, r²SCAN+D4 finite-difference Γ-point phonons with their ground state (2 atoms, 6×6×6 k-mesh): 7 s on 4 vCPUs (Intel Xeon)"}, {"method": "r²SCAN+rVV10", "program": "our DFT code", "structure_from": "r²SCAN+rVV10", "calculation": "lattice dynamics at Γ", "values": {"highest phonon at Γ without LO–TO splitting": 149}, "minus_measured": {"highest phonon at Γ without LO–TO splitting": 14}, "vCPU_hours": 0.027, "longest_run": "Our DFT code, r²SCAN+rVV10 finite-difference Γ-point phonons with their ground state (2 atoms, 6×6×6 k-mesh): 24 s on 4 vCPUs (Intel Xeon)"}, {"method": "r²SCAN-L", "program": "VASP 6.6.1", "structure_from": "r²SCAN-L", "calculation": "lattice dynamics at Γ", "values": {"highest phonon at Γ without LO–TO splitting": 140}, "minus_measured": {"highest phonon at Γ without LO–TO splitting": 5}}, {"method": "SCAN", "program": "VASP 6.6.1", "structure_from": "SCAN", "calculation": "lattice dynamics at Γ", "values": {"highest phonon at Γ without LO–TO splitting": 146}, "minus_measured": {"highest phonon at Γ without LO–TO splitting": 11}}], "hybrid functionals": [{"method": "B3LYP", "program": "our DFT code", "structure_from": "B3LYP", "calculation": "lattice dynamics at Γ", "values": {"highest phonon at Γ without LO–TO splitting": 115}, "minus_measured": {"highest phonon at Γ without LO–TO splitting": -20}, "vCPU_hours": 0.058, "longest_run": "Our DFT code, B3LYP DFPT Γ-point phonons with their ground state (2 atoms, 6×6×6 k-mesh): 13 s on 16 vCPUs (Intel Xeon)"}, {"method": "HSE06", "program": "our DFT code", "structure_from": "HSE06", "calculation": "lattice dynamics at Γ", "values": {"highest phonon at Γ without LO–TO splitting": 126}, "minus_measured": {"highest phonon at Γ without LO–TO splitting": -9}, "vCPU_hours": 0.15, "longest_run": "Our DFT code, HSE06 DFPT Γ-point phonons with their ground state (2 atoms, 6×6×6 k-mesh): 33 s on 16 vCPUs (Intel Xeon)"}, {"method": "HSE06+D3", "program": "our DFT code", "structure_from": "HSE06+D3", "calculation": "lattice dynamics at Γ", "values": {"highest phonon at Γ without LO–TO splitting": 155}, "minus_measured": {"highest phonon at Γ without LO–TO splitting": 20}, "vCPU_hours": 0.049, "longest_run": "Our DFT code, HSE06+D3 DFPT Γ-point phonons with their ground state (2 atoms, 6×6×6 k-mesh): 11 s on 16 vCPUs (Intel Xeon)"}, {"method": "HSEsol", "program": "our DFT code", "structure_from": "HSEsol", "calculation": "lattice dynamics at Γ", "values": {"highest phonon at Γ without LO–TO splitting": 137}, "minus_measured": {"highest phonon at Γ without LO–TO splitting": 2}, "vCPU_hours": 0.12, "longest_run": "Our DFT code, HSEsol DFPT Γ-point phonons with their ground state (2 atoms, 6×6×6 k-mesh): 28 s on 16 vCPUs (Intel Xeon)"}, {"method": "PBE0", "program": "our DFT code", "structure_from": "PBE0", "calculation": "lattice dynamics at Γ", "values": {"highest phonon at Γ without LO–TO splitting": 128}, "minus_measured": {"highest phonon at Γ without LO–TO splitting": -7}, "vCPU_hours": 0.058, "longest_run": "Our DFT code, PBE0 DFPT Γ-point phonons with their ground state (2 atoms, 6×6×6 k-mesh): 13 s on 16 vCPUs (Intel Xeon)"}, {"method": "r²SCAN0", "program": "our DFT code", "structure_from": "r²SCAN0", "calculation": "lattice dynamics at Γ", "values": {"highest phonon at Γ without LO–TO splitting": 138}, "minus_measured": {"highest phonon at Γ without LO–TO splitting": 3}, "vCPU_hours": 0.16, "longest_run": "Our DFT code, r²SCAN0 DFPT Γ-point phonons with their ground state (2 atoms, 6×6×6 k-mesh): 37 s on 16 vCPUs (Intel Xeon)"}, {"method": "r²SCANh", "program": "our DFT code", "structure_from": "r²SCANh", "calculation": "lattice dynamics at Γ", "values": {"highest phonon at Γ without LO–TO splitting": 138}, "minus_measured": {"highest phonon at Γ without LO–TO splitting": 3}, "vCPU_hours": 0.067, "longest_run": "Our DFT code, r²SCANh DFPT Γ-point phonons with their ground state (2 atoms, 6×6×6 k-mesh): 15 s on 16 vCPUs (Intel Xeon)"}]}}